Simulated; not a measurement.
{"formula": "Fe", "space_group": "Im-3m", "property": "formation and cohesive energy", "units": {"cohesive energy": "eV per atom"}, "notes": ["A measured cohesive energy includes spin–orbit coupling, which usually lowers it, and which matters only with heavier elements. Zero-point motion, which a calculated one leaves out, lowers it too, unless that has been taken out.", "The measured volume is a single paper's, mostly at room temperature, and other papers' can differ from it by 1 or 2%.", "The starting structure is a measured one from the Crystallography Open Database, with 1 atom in the primitive cell.", "Each ground state has the lowest of a few collinear magnetic orders, which needn't be the real crystal's.", "A method without structure_from relaxed the crystal itself. Its time sums all of its runs on this crystal, with any search of magnetic orders. A method with structure_from starts from that ground state, whose runs its time leaves out, and so does one with relaxed_again_from, which then relaxes the crystal by its own method. Runs on elements and free atoms, which many crystals share, are mostly left out too. Machines differ, so like runs' times can differ severalfold. K-points are counted before symmetry."], "measured": [{"quantity": "cohesive energy", "value": 4.32, "conditions": "with the zero-point energy taken out", "source": "quoted by Jana and Śmiga, arXiv:2611.38481, 2026"}], "calculated": {"meta-GGAs": [{"method": "r²SCAN", "program": "our DFT code", "values": {"cohesive energy": 4.66}, "minus_measured": {"cohesive energy": 0.34}, "volume_above_measured_percent": 0.1, "magnetic_order": "ferromagnetic", "vCPU_hours": 1.5, "longest_run": "Our DFT code, r²SCAN relaxation (2 atoms, 8,664 k-points, spin-polarised, 7 steps): 1.8 min on 16 vCPUs (Intel Xeon)"}, {"method": "r²SCAN", "program": "VASP 6.6.1", "values": {"cohesive energy": 4.66}, "minus_measured": {"cohesive energy": 0.34}, "volume_above_measured_percent": -0.4, "magnetic_order": "ferromagnetic"}, {"method": "r²SCAN+rVV10", "program": "our DFT code", "values": {"cohesive energy": 4.92}, "minus_measured": {"cohesive energy": 0.6}, "volume_above_measured_percent": -0.9, "magnetic_order": "ferromagnetic", "vCPU_hours": 1.6, "longest_run": "Our DFT code, r²SCAN+rVV10 relaxation (4 atoms, 810 k-points, spin-polarised, 10 steps): 2.7 min on 16 vCPUs (AMD EPYC)"}]}}